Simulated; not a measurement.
{"formula": "Co4Nb2O9", "space_group": "P-3c1", "property": "magnetic order and moments", "units": {"spin moment of Co": "μB"}, "notes": ["A real order can be non-collinear, or repeat over a longer distance than any of the few arrangements that are calculated.", "An ordered moment that is measured by neutrons includes the orbital part, and in an antiferromagnet is lowered by zero-point fluctuations of the spins, while a calculated one is the spin within a sphere.", "An atom's calculated moment is the spin within a sphere whose radius is about 0.4 of its shortest bond. That isn't what is measured: in an ionic crystal it leaves out part of the ion's spin, a tenth in one test. So no difference from a measured moment is worked out.", "A calculated order is given here only by its sort, so an antiferromagnetic one may have another pattern than the measured one.", "The measured volume is a single paper's, mostly at room temperature, and other papers' can differ from it by 1 or 2%.", "A ground state's magnetic order is among collinear orders.", "A ground state's spin moment of Co is of the spin within an atomic sphere.", "A hybrid's magnetic order is among a few collinear orders from r²SCAN's search.", "Where a quantity has two measured values, the differences are from the first that is of the same thing as the calculation.", "The starting structure is a measured one from the Crystallography Open Database, with 30 atoms in the primitive cell.", "The ground states with a U are in r²SCAN+U (U = 2.3 eV on Co) and PBE+U (U = 3.32 eV on Co).", "Each ground state has the lowest of a few collinear magnetic orders, which needn't be the real crystal's.", "A method without structure_from relaxed the crystal itself. Its time sums all of its runs on this crystal, with any search of magnetic orders. A method with structure_from starts from that ground state, whose runs its time leaves out, and so does one with relaxed_again_from, which then relaxes the crystal by its own method. Runs on elements and free atoms, which many crystals share, are mostly left out too. Machines differ, so like runs' times can differ severalfold. K-points are counted before symmetry."], "notes_on_several_methods": [{"methods": ["LDA", "PBE", "PBEsol", "revPBE", "PBE+D3"], "note": "The ground state's runs didn't search the filling of the open d or f shell, so a state of lower energy, perhaps with a gap, may have been missed."}], "caution": "Some of these results are doubtful; see the notes after them.", "measured": [{"quantity": "magnetic order", "value": "antiferromagnetic", "conditions": "in ferromagnetic chains along c, coupled antiferromagnetically, at 5 K, by neutron diffraction, on a single crystal", "source": "Ding et al., arXiv:2002.10599, 2020"}, {"quantity": "ordered moment of Co", "value": 2.82, "conditions": "at 5 K, by neutron diffraction, on a single crystal", "source": "Ding et al., arXiv:2002.10599, 2020"}, {"quantity": "ordered moment of Co", "value": 2.52, "conditions": "the larger of two Co sites' moments, at 5 K, by neutron diffraction, on a powder", "source": "Deng et al., arXiv:1705.04017, 2017"}], "calculated": {"the local density approximation": [{"method": "LDA", "program": "dft", "values": {"magnetic order": "antiferromagnetic", "spin moment of Co": 1.45}, "volume_above_measured_percent": -14.8, "vCPU_hours": 5.9, "longest_run": "LDA single point with band energies (60 atoms, 216 k-points, bands at 129 k-points, spin-polarised): 7.2 min on 16 vCPUs (Intel Xeon)"}], "GGAs": [{"method": "BLYP", "program": "dft", "values": {"magnetic order": "antiferromagnetic", "spin moment of Co": 2.43}, "volume_above_measured_percent": 3.4, "vCPU_hours": 9.5, "longest_run": "BLYP single point with band energies (60 atoms, 200 k-points, bands at 85 k-points, spin-polarised): 2.4 min on 16 vCPUs (AMD EPYC)"}, {"method": "PBE", "program": "dft", "qualified_as": {"magnetic order": "undecided"}, "caution": "Some of these results are doubtful; see the notes after them.", "values": {"magnetic order": "antiferromagnetic", "spin moment of Co": 2.42}, "volume_above_measured_percent": -1.1, "vCPU_hours": 13, "longest_run": "PBE single point with band energies (60 atoms, 200 k-points, bands at 130 k-points, spin-polarised): 2.9 min on 16 vCPUs (AMD EPYC)", "notes_on_the_results": {"notes": ["This order drops a symmetry axis through the Co ions, whose partly filled d level can then take a filling of its orbitals that parallel spins may have missed. So its difference from parallel spins may not be a coupling of the spins and isn't counted as one, and the order is in doubt."]}}, {"method": "PBEsol", "program": "dft", "values": {"magnetic order": "antiferromagnetic", "spin moment of Co": 2.26}, "volume_above_measured_percent": -6.7, "vCPU_hours": 7.2, "longest_run": "PBEsol single point with band energies (60 atoms, 200 k-points, bands at 128 k-points, spin-polarised): 3.9 min on 16 vCPUs (AMD EPYC)"}, {"method": "revPBE", "program": "dft", "values": {"magnetic order": "antiferromagnetic", "spin moment of Co": 2.45}, "volume_above_measured_percent": 1.9, "vCPU_hours": 11, "longest_run": "revPBE single point with band energies (60 atoms, 200 k-points, bands at 129 k-points, spin-polarised): 12 min on 16 vCPUs (AMD EPYC)"}, {"method": "RPBE", "program": "dft", "values": {"magnetic order": "antiferromagnetic", "spin moment of Co": 2.46}, "volume_above_measured_percent": 3.0, "vCPU_hours": 10, "longest_run": "RPBE single point with band energies (60 atoms, 200 k-points, bands at 85 k-points, spin-polarised): 4.7 min on 16 vCPUs (AMD EPYC)"}], "GGAs with dispersion forces": [{"method": "PBE+D3", "program": "dft", "caution": "Some of these results are doubtful; see the notes after them.", "values": {"magnetic order": "antiferromagnetic", "spin moment of Co": 2.41}, "volume_above_measured_percent": -1.3, "vCPU_hours": 16, "longest_run": "PBE+D3 relaxation (60 atoms, 60 k-points, spin-polarised, 9 steps): 5.4 min on 16 vCPUs (Intel Xeon)"}, {"method": "revPBE+D3", "program": "dft", "caution": "Some of these results are doubtful; see the notes after them.", "values": {"magnetic order": "antiferromagnetic", "spin moment of Co": 2.42}, "volume_above_measured_percent": -1.3, "vCPU_hours": 14, "longest_run": "revPBE+D3 single point (30 atoms, 72 k-points, spin-polarised, light settings): 3.3 min on 16 vCPUs (Intel Xeon)"}], "meta-GGAs": [{"method": "r²SCAN", "program": "dft", "values": {"magnetic order": "antiferromagnetic", "spin moment of Co": 2.54}, "volume_above_measured_percent": -1.6, "vCPU_hours": 6.0, "longest_run": "r²SCAN single point with band energies (30 atoms, 144 k-points, bands at 79 k-points, spin-polarised): 2.4 min on 16 vCPUs (AMD EPYC)"}, {"method": "r²SCAN+D3", "program": "dft", "caution": "Some of these results are doubtful; see the notes after them.", "values": {"magnetic order": "antiferromagnetic", "spin moment of Co": 2.53}, "volume_above_measured_percent": -2.1, "vCPU_hours": 7.9, "longest_run": "r²SCAN+D3 single point (30 atoms, 50 k-points, spin-polarised, light settings): 5.5 min on 16 vCPUs (Intel Xeon)"}, {"method": "r²SCAN+D4", "program": "dft", "values": {"magnetic order": "antiferromagnetic", "spin moment of Co": 2.52}, "volume_above_measured_percent": -2.3, "vCPU_hours": 6.8, "longest_run": "r²SCAN+D4 single point with band energies (60 atoms, 72 k-points, bands at 55 k-points, spin-polarised): 1.9 min on 16 vCPUs (AMD EPYC)"}, {"method": "r²SCAN+rVV10", "program": "dft", "qualified_as": {"magnetic order": "undecided"}, "values": {"magnetic order": "antiferromagnetic", "spin moment of Co": 2.52}, "volume_above_measured_percent": -2.6, "vCPU_hours": 7.6, "longest_run": "r²SCAN+rVV10 single point with band energies (60 atoms, 72 k-points, bands at 85 k-points, spin-polarised): 2.4 min on 16 vCPUs (AMD EPYC)"}], "functionals with a Hubbard U": [{"method": "PBE+U", "program": "dft", "values": {"magnetic order": "antiferromagnetic", "spin moment of Co": 2.55}, "volume_above_measured_percent": 3.0, "vCPU_hours": 3.3, "longest_run": "PBE+U search for the lowest filling of the orbitals (30 atoms, 9 k-points, spin-polarised, light settings): 2.7 min on 4 vCPUs (AMD EPYC)"}, {"method": "r²SCAN+U", "program": "dft", "values": {"magnetic order": "antiferromagnetic", "spin moment of Co": 2.59}, "volume_above_measured_percent": 0.0, "vCPU_hours": 4.6, "longest_run": "r²SCAN+U search for the lowest filling of the orbitals (30 atoms, 9 k-points, spin-polarised, light settings): 3.2 min on 4 vCPUs (Intel Xeon Platinum 8488C)"}], "hybrid functionals": [{"method": "B3LYP", "program": "dft", "values": {"magnetic order": "antiferromagnetic", "spin moment of Co": 2.6}, "volume_above_measured_percent": 2.5, "vCPU_hours": 15, "longest_run": "B3LYP relaxation (30 atoms, 36 k-points, spin-polarised, 7 steps): 6.3 min on 32 vCPUs (Intel Xeon)"}, {"method": "HSE06", "program": "dft", "values": {"magnetic order": "antiferromagnetic", "spin moment of Co": 2.62}, "volume_above_measured_percent": -0.6, "vCPU_hours": 13, "longest_run": "HSE06 single point (30 atoms, 36 k-points, spin-polarised): 4.2 min on 32 vCPUs (Intel Xeon)"}, {"method": "HSE06+D3", "program": "dft", "qualified_as": {"magnetic order": "undecided"}, "caution": "Some of these results are doubtful; see the notes after them.", "values": {"magnetic order": "antiferromagnetic", "spin moment of Co": 2.6}, "volume_above_measured_percent": -2.6, "vCPU_hours": 32, "longest_run": "HSE06+D3 single point (60 atoms, 8 k-points, spin-polarised): 16 min on 32 vCPUs (Intel Xeon)"}, {"method": "HSEsol", "program": "dft", "values": {"magnetic order": "antiferromagnetic", "spin moment of Co": 2.59}, "volume_above_measured_percent": -3.5, "vCPU_hours": 30, "longest_run": "HSEsol relaxation (30 atoms, 36 k-points, spin-polarised, 6 steps): 16 min on 32 vCPUs (Intel Xeon)"}, {"method": "PBE0", "program": "dft", "values": {"magnetic order": "antiferromagnetic", "spin moment of Co": 2.62}, "volume_above_measured_percent": -0.6, "vCPU_hours": 15, "longest_run": "PBE0 single point (30 atoms, 36 k-points, spin-polarised): 6.7 min on 32 vCPUs (AMD EPYC)"}, {"method": "r²SCAN0", "program": "dft", "values": {"magnetic order": "antiferromagnetic", "spin moment of Co": 2.65}, "volume_above_measured_percent": -1.7, "vCPU_hours": 12, "longest_run": "r²SCAN0 single point (30 atoms, 36 k-points, spin-polarised): 3.3 min on 32 vCPUs (AMD EPYC)"}, {"method": "r²SCANh", "program": "dft", "values": {"magnetic order": "antiferromagnetic", "spin moment of Co": 2.59}, "volume_above_measured_percent": -1.5, "vCPU_hours": 14, "longest_run": "r²SCANh single point (30 atoms, 36 k-points, spin-polarised): 4.1 min on 32 vCPUs (Intel Xeon)"}]}, "notes_on_the_results": {"notes_on_several_methods": [{"methods": ["BLYP", "PBE", "RPBE", "PBE+D3", "revPBE+D3"], "note": "Its relaxed structure has space group C2/c."}, {"methods": ["PBE+D3", "revPBE+D3", "r²SCAN+D3", "HSE06+D3"], "note": "D3's coefficients change steeply with this crystal's size, which may have given it a false cell, energy, modulus or magnetic order."}]}}